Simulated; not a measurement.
{"formula": "MgF2", "space_group": "P4_2/mnm", "property": "formation and cohesive energy", "units": {"formation energy": "eV per atom", "cohesive energy": "eV per atom"}, "notes": ["A measured enthalpy of formation is usually for about 298 K, and from the elements in their standard states. It includes zero-point motion and the heat that the compound and its elements take up from 0 K, which a calculated formation energy leaves out.", "The measured volume is a single paper's, mostly at room temperature, and other papers' can differ from it by 1 or 2%.", "The starting structure is a measured one from the Crystallography Open Database, with 6 atoms in the primitive cell.", "A method without structure_from relaxed the crystal itself. Its time sums all of its runs on this crystal, with any search of magnetic orders. A method with structure_from starts from that ground state, whose runs its time leaves out, and so does one with relaxed_again_from, which then relaxes the crystal by its own method. Runs on elements and free atoms, which many crystals share, are mostly left out too. Machines differ, so like runs' times can differ severalfold. K-points are counted before symmetry."], "measured": [{"quantity": "enthalpy of formation", "value": -3.884, "conditions": "at 298 K, taken here to be of the form with space group P4_2/mnm", "source": "quoted by Vasiliu et al., The Journal of Physical Chemistry A, 2018"}, {"quantity": "cohesive energy", "value": 4.94, "conditions": "as an enthalpy, which we made from the first enthalpy of formation above and the elements' measured enthalpies of atomisation at 298 K", "source": "for the elements, Cox et al., CODATA Key Values for Thermodynamics, 1989", "remark": "Vibrations, and the free atoms' spin–orbit coupling, usually put such a value below the cohesive energy that is calculated without them, most of all with light or with heavy elements."}], "calculated": {"learned potentials": [{"method": "MACE-MPA-0 (a learned potential that was trained on PBE), at its own relaxed structure and not DFT's", "program": "UPET 0.3.1; MACE 0.3.16; ASE 3.30", "values": {"formation energy": -3.518}, "minus_measured": {"formation energy": 0.366}, "vCPU_hours": 0.21, "longest_run": "The learned potentials MACE-MPA-0, PET-MAD, PET-OMat and PET-OMATPES, relaxation in each (12 atoms): 33 s on 4 vCPUs (AMD EPYC)", "time_is_shared_with": ["PET-MAD", "PET-OMATPES", "PET-OMat"]}, {"method": "PET-MAD (a learned potential that was trained on r²SCAN), at its own relaxed structure and not DFT's", "program": "UPET 0.3.1; MACE 0.3.16; ASE 3.30", "values": {"formation energy": -3.849}, "minus_measured": {"formation energy": 0.035}, "vCPU_hours": 0.21, "longest_run": "The learned potentials MACE-MPA-0, PET-MAD, PET-OMat and PET-OMATPES, relaxation in each (12 atoms): 33 s on 4 vCPUs (AMD EPYC)", "time_is_shared_with": ["PET-OMATPES", "PET-OMat", "MACE-MPA-0"]}, {"method": "PET-OMat (a learned potential that was trained on PBE), at its own relaxed structure and not DFT's", "program": "UPET 0.3.1; MACE 0.3.16; ASE 3.30", "values": {"formation energy": -3.523}, "minus_measured": {"formation energy": 0.361}, "vCPU_hours": 0.21, "longest_run": "The learned potentials MACE-MPA-0, PET-MAD, PET-OMat and PET-OMATPES, relaxation in each (12 atoms): 33 s on 4 vCPUs (AMD EPYC)", "time_is_shared_with": ["PET-MAD", "PET-OMATPES", "MACE-MPA-0"]}, {"method": "PET-OMATPES (a learned potential that was trained on r²SCAN), at its own relaxed structure and not DFT's", "program": "UPET 0.3.1; MACE 0.3.16; ASE 3.30", "values": {"formation energy": -3.844}, "minus_measured": {"formation energy": 0.04}, "vCPU_hours": 0.21, "longest_run": "The learned potentials MACE-MPA-0, PET-MAD, PET-OMat and PET-OMATPES, relaxation in each (12 atoms): 33 s on 4 vCPUs (AMD EPYC)", "time_is_shared_with": ["PET-MAD", "PET-OMat", "MACE-MPA-0"]}], "the local density approximation": [{"method": "LDA", "program": "our DFT code", "notes": ["Its PAW files were made for PBE, and in tests two programs' LDA formation energies typically differed by 0.01 eV per atom, and by 0.02 in oxides."], "values": {"formation energy": -3.781}, "minus_measured": {"formation energy": 0.103}, "volume_above_measured_percent": -4.3, "vCPU_hours": 0.01, "longest_run": "Our DFT code, LDA relaxation (6 atoms, 144 k-points, 4 steps): 3 s on 4 vCPUs (Intel Xeon)"}], "GGAs": [{"method": "BLYP", "program": "our DFT code", "values": {"formation energy": -3.711}, "minus_measured": {"formation energy": 0.173}, "volume_above_measured_percent": 5.7, "vCPU_hours": 0.013, "longest_run": "Our DFT code, BLYP relaxation (6 atoms, 128 k-points, 6 steps): 5 s on 4 vCPUs (Intel Xeon)"}, {"method": "PBE", "program": "VASP 6.6.1", "values": {"formation energy": -3.519}, "minus_measured": {"formation energy": 0.365}, "volume_above_measured_percent": 4.8}, {"method": "PBE", "program": "our DFT code", "values": {"formation energy": -3.519}, "minus_measured": {"formation energy": 0.365}, "volume_above_measured_percent": 4.6, "vCPU_hours": 0.036, "longest_run": "Our DFT code, PBE relaxation (6 atoms, 128 k-points, 7 steps): 12 s on 4 vCPUs (Intel Xeon)"}, {"method": "PBEsol", "program": "our DFT code", "values": {"formation energy": -3.534}, "minus_measured": {"formation energy": 0.35}, "volume_above_measured_percent": 0.9, "vCPU_hours": 0.012, "longest_run": "Our DFT code, PBEsol single point (6 atoms, 128 k-points, spin-polarised): 3 s on 4 vCPUs (Intel Xeon)"}, {"method": "PBEsol", "program": "VASP 6.6.1", "values": {"formation energy": -3.534}, "minus_measured": {"formation energy": 0.35}, "volume_above_measured_percent": 1.1}, {"method": "revPBE", "program": "our DFT code", "values": {"formation energy": -3.399}, "minus_measured": {"formation energy": 0.485}, "volume_above_measured_percent": 8.6, "vCPU_hours": 0.014, "longest_run": "Our DFT code, revPBE relaxation (6 atoms, 128 k-points, 8 steps): 5 s on 4 vCPUs (Intel Xeon)"}, {"method": "RPBE", "program": "our DFT code", "values": {"formation energy": -3.406}, "minus_measured": {"formation energy": 0.478}, "volume_above_measured_percent": 9.7, "vCPU_hours": 0.018, "longest_run": "Our DFT code, RPBE relaxation (6 atoms, 128 k-points, 7 steps): 7 s on 4 vCPUs (Intel Xeon)"}], "GGAs with dispersion forces": [{"method": "BEEF-vdW", "program": "VASP 6.6.1", "values": {"formation energy": -3.684}, "minus_measured": {"formation energy": 0.2}, "volume_above_measured_percent": 7.0}, {"method": "optB86b-vdW", "program": "VASP 6.6.1", "values": {"formation energy": -3.694}, "minus_measured": {"formation energy": 0.19}, "volume_above_measured_percent": 2.1}, {"method": "optB88-vdW", "program": "VASP 6.6.1", "values": {"formation energy": -3.796}, "minus_measured": {"formation energy": 0.088}, "volume_above_measured_percent": 2.0}, {"method": "PBE+D3", "program": "our DFT code", "values": {"formation energy": -3.562}, "minus_measured": {"formation energy": 0.322}, "volume_above_measured_percent": 2.3, "vCPU_hours": 0.022, "longest_run": "Our DFT code, PBE+D3 single point (6 atoms, 128 k-points, spin-polarised): 5 s on 4 vCPUs (Intel Xeon)"}, {"method": "rev-vdW-DF2", "program": "VASP 6.6.1", "values": {"formation energy": -3.681}, "minus_measured": {"formation energy": 0.203}, "volume_above_measured_percent": 2.4}, {"method": "revPBE+D3", "program": "our DFT code", "values": {"formation energy": -3.481}, "minus_measured": {"formation energy": 0.403}, "volume_above_measured_percent": 3.7, "vCPU_hours": 0.016, "longest_run": "Our DFT code, revPBE+D3 relaxation (6 atoms, 128 k-points, 5 steps): 4 s on 4 vCPUs (Intel Xeon)"}, {"method": "rVV10", "program": "VASP 6.6.1", "values": {"formation energy": -3.717}, "minus_measured": {"formation energy": 0.167}, "volume_above_measured_percent": 2.8}, {"method": "vdW-DF-cx", "program": "VASP 6.6.1", "values": {"formation energy": -3.616}, "minus_measured": {"formation energy": 0.268}, "volume_above_measured_percent": 2.7}, {"method": "vdW-DF2", "program": "VASP 6.6.1", "values": {"formation energy": -3.911}, "minus_measured": {"formation energy": -0.027}, "volume_above_measured_percent": 5.3}, {"method": "vdW-DF3-opt2", "program": "VASP 6.6.1", "values": {"formation energy": -3.709}, "minus_measured": {"formation energy": 0.175}, "volume_above_measured_percent": 1.6}, {"method": "BEEF-vdW, with its ensemble's spread", "program": "VASP 6.6.1", "relaxed_again_from": "r²SCAN", "uncertainty_of_the_calculation": {"formation energy": 0.29}, "values": {"formation energy": -3.684}, "minus_measured": {"formation energy": 0.2}}], "meta-GGAs": [{"method": "LAK", "program": "VASP 6.6.1", "values": {"formation energy": -3.943}, "minus_measured": {"formation energy": -0.059}, "volume_above_measured_percent": -1.2}, {"method": "MS2", "program": "VASP 6.6.1", "values": {"formation energy": -3.536}, "minus_measured": {"formation energy": 0.348}, "volume_above_measured_percent": -0.5}, {"method": "OFR2", "program": "VASP 6.6.1", "notes": ["In our tests this functional took one or more elements, which it isn't run on, to energies that seem too low by over 0.1 eV per atom. A compound could do the same."], "values": {"formation energy": -3.509}, "minus_measured": {"formation energy": 0.375}, "volume_above_measured_percent": -1.2}, {"method": "revTPSS", "program": "VASP 6.6.1", "notes": ["In our tests this functional took one or more elements, which it isn't run on, to energies that seem too low by over 0.1 eV per atom. A compound could do the same."], "values": {"formation energy": -3.509}, "minus_measured": {"formation energy": 0.375}, "volume_above_measured_percent": 1.8}, {"method": "r²SCAN", "program": "our DFT code", "values": {"formation energy": -3.835, "cohesive energy": 4.99}, "minus_measured": {"formation energy": 0.049, "cohesive energy": 0.05}, "volume_above_measured_percent": -0.3, "vCPU_hours": 0.02, "longest_run": "Our DFT code, r²SCAN relaxation (6 atoms, 128 k-points, 4 steps): 6 s on 4 vCPUs (Intel Xeon)"}, {"method": "r²SCAN", "program": "VASP 6.6.1", "values": {"formation energy": -3.864, "cohesive energy": 4.99}, "minus_measured": {"formation energy": 0.02, "cohesive energy": 0.05}, "volume_above_measured_percent": -1.1}, {"method": "r²SCAN", "program": "ABINIT 10.8.3", "notes": ["With this program's PAW files, the formation energies of some oxides, nitrides and fluorides lay 0.04 to 0.07 eV per atom from another program's in tests."], "values": {"formation energy": -3.83}, "minus_measured": {"formation energy": 0.054}, "volume_above_measured_percent": 0.2}, {"method": "r²SCAN+D3", "program": "our DFT code", "values": {"formation energy": -3.858}, "minus_measured": {"formation energy": 0.026}, "volume_above_measured_percent": -1.3, "vCPU_hours": 0.018, "longest_run": "Our DFT code, r²SCAN+D3 relaxation (6 atoms, 128 k-points, 4 steps): 4 s on 4 vCPUs (Intel Xeon)"}, {"method": "r²SCAN+D4", "program": "our DFT code", "values": {"formation energy": -3.873}, "minus_measured": {"formation energy": 0.011}, "volume_above_measured_percent": -1.0, "vCPU_hours": 0.021, "longest_run": "Our DFT code, r²SCAN+D4 relaxation (6 atoms, 128 k-points, 4 steps): 7 s on 4 vCPUs (Intel Xeon)"}, {"method": "r²SCAN+rVV10", "program": "our DFT code", "values": {"formation energy": -3.872, "cohesive energy": 5.07}, "minus_measured": {"formation energy": 0.012, "cohesive energy": 0.13}, "volume_above_measured_percent": -1.3, "vCPU_hours": 0.022, "longest_run": "Our DFT code, r²SCAN+rVV10 single point (6 atoms, 128 k-points, spin-polarised): 6 s on 4 vCPUs (Intel Xeon)"}, {"method": "r²SCAN-L", "program": "VASP 6.6.1", "notes": ["In our tests this functional took one or more elements, which it isn't run on, to energies that seem too low by over 0.1 eV per atom. A compound could do the same."], "values": {"formation energy": -3.677}, "minus_measured": {"formation energy": 0.207}, "volume_above_measured_percent": -0.7}, {"method": "SCAN", "program": "VASP 6.6.1", "values": {"formation energy": -3.882}, "minus_measured": {"formation energy": 0.002}, "volume_above_measured_percent": -2.0}], "hybrid functionals": [{"method": "B3LYP", "program": "our DFT code", "values": {"formation energy": -3.887}, "minus_measured": {"formation energy": -0.003}, "volume_above_measured_percent": 1.8, "vCPU_hours": 0.26, "longest_run": "Our DFT code, B3LYP relaxation (6 atoms, 54 k-points, 4 steps): 43 s on 16 vCPUs (Intel Xeon)"}, {"method": "HSE06", "program": "our DFT code", "values": {"formation energy": -3.691}, "minus_measured": {"formation energy": 0.193}, "volume_above_measured_percent": 0.8, "vCPU_hours": 0.43, "longest_run": "Our DFT code, HSE06 single point with band energies (6 atoms, 108 k-points, bands at 2 k-points): 49 s on 16 vCPUs (Intel Xeon)"}, {"method": "HSE06", "program": "VASP 6.6.1", "values": {"formation energy": -3.687}, "minus_measured": {"formation energy": 0.197}, "volume_above_measured_percent": 0.8}, {"method": "HSE06+D3", "program": "our DFT code", "values": {"formation energy": -3.727}, "minus_measured": {"formation energy": 0.157}, "volume_above_measured_percent": -1.6, "vCPU_hours": 0.15, "longest_run": "Our DFT code, HSE06+D3 relaxation (6 atoms, 54 k-points, 4 steps): 21 s on 16 vCPUs (Intel Xeon)"}, {"method": "HSEsol", "program": "our DFT code", "values": {"formation energy": -3.722}, "minus_measured": {"formation energy": 0.162}, "volume_above_measured_percent": -1.9, "vCPU_hours": 0.23, "longest_run": "Our DFT code, HSEsol relaxation (6 atoms, 54 k-points, 4 steps): 25 s on 16 vCPUs (Intel Xeon)"}, {"method": "PBE0", "program": "our DFT code", "values": {"formation energy": -3.701}, "minus_measured": {"formation energy": 0.183}, "volume_above_measured_percent": 0.7, "vCPU_hours": 0.16, "longest_run": "Our DFT code, PBE0 single point with band energies (6 atoms, 108 k-points, bands at 2 k-points): 18 s on 16 vCPUs (Intel Xeon)"}, {"method": "r²SCAN0", "program": "our DFT code", "values": {"formation energy": -3.934}, "minus_measured": {"formation energy": -0.05}, "volume_above_measured_percent": -2.3, "vCPU_hours": 0.16, "longest_run": "Our DFT code, r²SCAN0 single point with band energies (6 atoms, 108 k-points, bands at 2 k-points): 16 s on 16 vCPUs (Intel Xeon)"}, {"method": "r²SCANh", "program": "our DFT code", "values": {"formation energy": -3.876}, "minus_measured": {"formation energy": 0.008}, "volume_above_measured_percent": -1.1, "vCPU_hours": 0.28, "longest_run": "Our DFT code, r²SCANh single point with band energies (6 atoms, 108 k-points, bands at 2 k-points): 36 s on 16 vCPUs (Intel Xeon)"}], "the RPA": [{"method": "RPA", "program": "VASP 6.6.1", "structure_from": "r²SCAN", "uncertainty_of_the_calculation": {"formation energy": 0.03, "cohesive energy": 0.05}, "notes": ["The RPA's orbitals, r²SCAN's and not PBEsol's, were chosen here partly because they matched measured energies and volumes slightly better, in tests that may have included this crystal."], "values": {"formation energy": -3.82, "cohesive energy": 4.76}, "minus_measured": {"formation energy": 0.06, "cohesive energy": -0.18}}], "quantum Monte Carlo and coupled clusters": [{"method": "AFQMC", "program": "Our DFT code; VASP 6.6.1", "structure_from": "r²SCAN", "uncertainty_of_the_calculation": {"cohesive energy": 0.06}, "notes": ["Our DFT code calculated the energy by auxiliary-field quantum Monte Carlo (AFQMC) for the structure that r²SCAN relaxed, in a supercell of 12 atoms at one k-point, with a basis made from PBEsol's orbitals. VASP carried it to the infinite crystal by the random-phase approximation (RPA) on Hartree–Fock orbitals."], "values": {"cohesive energy": 4.99}, "minus_measured": {"cohesive energy": 0.05}}, {"method": "diffusion Monte Carlo", "program": "QMCPACK 4.4.0; Quantum ESPRESSO 7.5", "structure_from": "r²SCAN", "uncertainty_of_the_calculation": {"cohesive energy": 0.09}, "values": {"cohesive energy": 4.97}, "minus_measured": {"cohesive energy": 0.03}, "notes_on_the_results": {"notes": ["The walks' statistics alone give an error of 0.016. In our tests this set-up bound four binary compounds of Mg or Al too weakly, by 0.05 to 0.12 eV per atom, so the cohesive energy of MgF₂ may be too low by about that much."]}}]}, "without_a_value": [{"methods": ["AM05 in VASP"], "why": "It ran, and gave no value of this that we count. Its report says: Elemental F couldn't be calculated in AM05, so there is no formation energy."}]}